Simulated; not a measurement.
{"formula": "Al2O3", "space_group": "R-3c", "property": "heat capacity and entropy", "units": {"heat capacity": "J/(K·mol of atoms)", "standard entropy": "J/(K·mol of atoms)"}, "notes": ["A measured heat capacity is at constant pressure, and so tends to lie above one at constant volume. It also includes any share of the spins and of the conduction electrons.", "A measured entropy includes any share of the spins and of the conduction electrons, and what expansion adds, which a value at a fixed volume leaves out.", "The starting structure is a measured one from the Crystallography Open Database, with 10 atoms in the primitive cell.", "A method without structure_from relaxed the crystal itself. Its time sums all of its runs on this crystal, with any search of magnetic orders. A method with structure_from starts from that ground state, whose runs its time leaves out, and so does one with relaxed_again_from, which then relaxes the crystal by its own method. Runs on elements and free atoms, which many crystals share, are mostly left out too. Machines differ, so like runs' times can differ severalfold. K-points are counted before symmetry."], "measured": [{"quantity": "heat capacity", "value": 15.8, "conditions": "at 298 K", "source": "quoted by the CRC Handbook of Chemistry and Physics, 2000"}, {"quantity": "standard entropy", "value": 10.18, "conditions": "at 298 K", "source": "quoted by the CRC Handbook of Chemistry and Physics, 2000"}], "calculated": {"learned potentials": [{"method": "PET-MAD, quasi-harmonic to first order, at constant pressure, on a structure that the potential relaxed and DFT didn't, at 300 K", "program": "the learned potential PET-MAD", "relaxed_again_from": "r²SCAN", "calculation": "quasi-harmonic phonons in a learned potential", "values": {"heat capacity": 16.4}, "minus_measured": {"heat capacity": 0.6}, "vCPU_hours": 0.11, "longest_run": "The learned potential PET-MAD, relaxation, and quasi-harmonic phonons in supercells (10-atom unit cell): 85 s on 4 vCPUs (AMD EPYC)"}, {"method": "PET-OMAD, quasi-harmonic to first order, at constant pressure, on a structure that the potential relaxed and DFT didn't, at 300 K", "program": "the learned potential PET-OMAD", "relaxed_again_from": "r²SCAN", "calculation": "quasi-harmonic phonons in a learned potential", "values": {"heat capacity": 16.6}, "minus_measured": {"heat capacity": 0.8}, "vCPU_hours": 0.088, "longest_run": "The learned potential PET-OMAD, relaxation, and quasi-harmonic phonons in supercells (10-atom unit cell): 68 s on 4 vCPUs (AMD EPYC)"}, {"method": "PET-OMat, quasi-harmonic to first order, at constant pressure, on a structure that the potential relaxed and DFT didn't, at 300 K", "program": "the learned potential PET-OMat", "relaxed_again_from": "r²SCAN", "calculation": "quasi-harmonic phonons in a learned potential", "values": {"heat capacity": 16.8}, "minus_measured": {"heat capacity": 1.0}, "vCPU_hours": 0.087, "longest_run": "The learned potential PET-OMat, relaxation, and quasi-harmonic phonons in supercells (10-atom unit cell): 68 s on 4 vCPUs (AMD EPYC)"}], "GGAs": [{"method": "PBEsol, quasi-harmonic to first order, at constant pressure, with the electrons' part, if any, at 300 K, on the crystal relaxed again in that", "program": "The DFT code; the learned potential PET-OMAD; the learned potential PET-MAD; the learned potential PET-OMat", "relaxed_again_from": "r²SCAN", "calculation": "quasi-harmonic phonons", "notes": ["Learned potentials only chose its wavevectors and screened its stability."], "values": {"heat capacity": 16.4}, "minus_measured": {"heat capacity": 0.6}, "vCPU_hours": 2.1, "longest_run": "PBEsol single point (20 atoms, 75 k-points): 34 s on 4 vCPUs (Intel Xeon)"}], "meta-GGAs": [{"method": "r²SCAN, quasi-harmonic to first order, at constant pressure, with the electrons' part, if any, at 300 K", "program": "The DFT code; the learned potential PET-OMAD; the learned potential PET-MAD; the learned potential PET-OMat", "structure_from": "r²SCAN", "calculation": "quasi-harmonic phonons", "notes": ["Learned potentials only chose its wavevectors and screened its stability."], "values": {"heat capacity": 16.0}, "minus_measured": {"heat capacity": 0.2}, "vCPU_hours": 4.8, "longest_run": "r²SCAN single point (20 atoms, 75 k-points): 64 s on 4 vCPUs (Intel Xeon)"}]}}